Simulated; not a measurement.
{"formula": "ZrCo2", "space_group": "Fd-3m", "property": "magnetic order and moments", "units": {}, "notes": ["The measured volume is a single paper's, mostly at room temperature, and other papers' can differ from it by 1 or 2%.", "The starting structure is a measured one from the Crystallography Open Database, with 6 atoms in the primitive cell.", "Each ground state has the lowest of a few collinear magnetic orders, which needn't be the real crystal's.", "A method without structure_from relaxed the crystal itself. Its time sums all of its runs on this crystal, with any search of magnetic orders. A method with structure_from starts from that ground state, whose runs its time leaves out, and so does one with relaxed_again_from, which then relaxes the crystal by its own method. Runs on elements and free atoms, which many crystals share, are mostly left out too. Machines differ, so like runs' times can differ severalfold. K-points are counted before symmetry."], "measured": [{"quantity": "magnetic order", "value": "none", "conditions": "down to 4.2 K, by magnetic measurements", "source": "Muraoka et al., Journal of Physics F: Metal Physics, 1979"}], "calculated": {"the local density approximation": [{"method": "LDA, among collinear orders", "program": "our DFT code", "values": {"magnetic order": "none"}, "volume_above_measured_percent": -8.2, "vCPU_hours": 0.15, "longest_run": "Our DFT code, LDA single point (12 atoms, 216 k-points, spin-polarised, light settings): 33 s on 4 vCPUs (Intel Xeon)"}], "GGAs": [{"method": "BLYP, among collinear orders", "program": "our DFT code", "qualified_as": {"magnetic order": "undecided"}, "values": {"magnetic order": "ferromagnetic"}, "volume_above_measured_percent": 2.2, "vCPU_hours": 0.21, "longest_run": "Our DFT code, BLYP single point (12 atoms, 256 k-points, spin-polarised, light settings): 69 s on 4 vCPUs (AMD EPYC)"}, {"method": "PBE, among collinear orders", "program": "VASP 6.6.1", "qualified_as": {"magnetic order": "undecided"}, "values": {"magnetic order": "ferromagnetic"}, "volume_above_measured_percent": -1.3}, {"method": "PBE, among collinear orders", "program": "our DFT code", "values": {"magnetic order": "none"}, "volume_above_measured_percent": -1.7, "vCPU_hours": 0.24, "longest_run": "Our DFT code, PBE single point (12 atoms, 256 k-points, spin-polarised, light settings): 61 s on 4 vCPUs (Intel Xeon)"}, {"method": "PBEsol, among collinear orders", "program": "our DFT code", "values": {"magnetic order": "none"}, "volume_above_measured_percent": -5.5, "vCPU_hours": 0.24, "longest_run": "Our DFT code, PBEsol single point (12 atoms, 256 k-points, spin-polarised, light settings): 51 s on 4 vCPUs (Intel Xeon)"}, {"method": "PBEsol, among collinear orders", "program": "VASP 6.6.1", "values": {"magnetic order": "none"}, "volume_above_measured_percent": -5.5}, {"method": "revPBE, among collinear orders", "program": "our DFT code", "values": {"magnetic order": "ferromagnetic"}, "volume_above_measured_percent": 0.9, "vCPU_hours": 0.27, "longest_run": "Our DFT code, revPBE single point (12 atoms, 256 k-points, spin-polarised, light settings): 70 s on 4 vCPUs (Intel Xeon)"}, {"method": "RPBE, among collinear orders", "program": "our DFT code", "values": {"magnetic order": "ferromagnetic"}, "volume_above_measured_percent": 1.7, "vCPU_hours": 0.43, "longest_run": "Our DFT code, RPBE single point (12 atoms, 216 k-points, spin-polarised, light settings): 52 s on 4 vCPUs (Intel Xeon)"}], "GGAs with dispersion forces": [{"method": "BEEF-vdW, among collinear orders", "program": "VASP 6.6.1", "values": {"magnetic order": "ferromagnetic"}, "volume_above_measured_percent": 0.7}, {"method": "optB86b-vdW, among collinear orders", "program": "VASP 6.6.1", "values": {"magnetic order": "none"}, "volume_above_measured_percent": -3.8}, {"method": "optB88-vdW, among collinear orders", "program": "VASP 6.6.1", "values": {"magnetic order": "none"}, "volume_above_measured_percent": -2.3}, {"method": "PBE+D3, among collinear orders", "program": "our DFT code", "values": {"magnetic order": "none"}, "volume_above_measured_percent": -4.7, "vCPU_hours": 0.17, "longest_run": "Our DFT code, PBE+D3 single point (12 atoms, 216 k-points, spin-polarised, light settings): 44 s on 4 vCPUs (Intel Xeon)"}, {"method": "rev-vdW-DF2, among collinear orders", "program": "VASP 6.6.1", "values": {"magnetic order": "none"}, "volume_above_measured_percent": -3.4}, {"method": "revPBE+D3, among collinear orders", "program": "our DFT code", "values": {"magnetic order": "none"}, "volume_above_measured_percent": -5.8, "vCPU_hours": 0.19, "longest_run": "Our DFT code, revPBE+D3 relaxation (6 atoms, 8×8×8 k-mesh, spin-polarised, 6 steps): 27 s on 4 vCPUs (Intel Xeon)"}, {"method": "rVV10, among collinear orders", "program": "VASP 6.6.1", "qualified_as": {"magnetic order": "its energy against the other sort of order wasn't established"}, "values": {"magnetic order": "ferromagnetic"}, "volume_above_measured_percent": 0.2}, {"method": "vdW-DF-cx, among collinear orders", "program": "VASP 6.6.1", "values": {"magnetic order": "none"}, "volume_above_measured_percent": -4.9}, {"method": "vdW-DF2, among collinear orders", "program": "VASP 6.6.1", "qualified_as": {"magnetic order": "its energy against the other sort of order wasn't established"}, "values": {"magnetic order": "ferromagnetic"}, "volume_above_measured_percent": 4.8}, {"method": "vdW-DF3-opt2, among collinear orders", "program": "VASP 6.6.1", "values": {"magnetic order": "none"}, "volume_above_measured_percent": -3.8}], "meta-GGAs": [{"method": "LAK, among collinear orders", "program": "VASP 6.6.1", "values": {"magnetic order": "ferrimagnetic"}, "volume_above_measured_percent": 8.8}, {"method": "MS2, among collinear orders", "program": "VASP 6.6.1", "notes": ["In our tests on magnetic metals, MS2's runs in VASP on one structure settled in states up to 0.17 eV per atom apart."], "values": {"magnetic order": "ferromagnetic"}, "volume_above_measured_percent": -0.7}, {"method": "revTPSS, among collinear orders", "program": "VASP 6.6.1", "qualified_as": {"magnetic order": "undecided"}, "values": {"magnetic order": "ferromagnetic"}, "volume_above_measured_percent": -5.2}, {"method": "r²SCAN+D3, among collinear orders", "program": "our DFT code", "notes": ["In our tests, without D3, r²SCAN made most magnetic metals' net moments too large, a few by over half. A weak moment can be several times too large, and even a large one may not be real."], "values": {"magnetic order": "ferromagnetic"}, "volume_above_measured_percent": -1.0, "vCPU_hours": 0.42, "longest_run": "Our DFT code, r²SCAN+D3 single point (12 atoms, 216 k-points, spin-polarised, light settings): 54 s on 4 vCPUs (Intel Xeon)"}, {"method": "r²SCAN+D4, among collinear orders", "program": "our DFT code", "notes": ["In our tests, without D4, r²SCAN made most magnetic metals' net moments too large, a few by over half. A weak moment can be several times too large, and even a large one may not be real."], "values": {"magnetic order": "ferromagnetic"}, "volume_above_measured_percent": -0.1, "vCPU_hours": 0.56, "longest_run": "Our DFT code, r²SCAN+D4 relaxation (12 atoms, 256 k-points, spin-polarised, 9 steps): 51 s on 16 vCPUs (AMD EPYC)"}, {"method": "r²SCAN+rVV10, among collinear orders", "program": "our DFT code", "notes": ["In our tests, without rVV10, r²SCAN made most magnetic metals' net moments too large, a few by over half. A weak moment can be several times too large, and even a large one may not be real."], "values": {"magnetic order": "ferromagnetic"}, "volume_above_measured_percent": -0.5, "vCPU_hours": 0.48, "longest_run": "Our DFT code, r²SCAN+rVV10 single point (12 atoms, 216 k-points, spin-polarised, light settings): 26 s on 4 vCPUs (AMD EPYC)"}, {"method": "r²SCAN, among collinear orders", "program": "our DFT code", "notes": ["In our tests r²SCAN made most magnetic metals' net moments too large, a few by over half. A weak moment can be several times too large, and even a large one may not be real."], "values": {"magnetic order": "ferromagnetic"}, "volume_above_measured_percent": 0.6, "vCPU_hours": 0.66, "longest_run": "Our DFT code, r²SCAN relaxation (12 atoms, 256 k-points, spin-polarised, 8 steps): 44 s on 16 vCPUs (AMD EPYC)"}, {"method": "r²SCAN, among collinear orders", "program": "VASP 6.6.1", "notes": ["In our tests r²SCAN made most magnetic metals' net moments too large, a few by over half. A weak moment can be several times too large, and even a large one may not be real."], "values": {"magnetic order": "ferromagnetic"}, "volume_above_measured_percent": 0.5}, {"method": "r²SCAN, among collinear orders", "program": "ABINIT 10.8.3", "notes": ["In our tests r²SCAN made most magnetic metals' net moments too large, a few by over half. A weak moment can be several times too large, and even a large one may not be real."], "values": {"magnetic order": "ferromagnetic"}, "volume_above_measured_percent": 0.8}], "hybrid functionals": [{"method": "B3LYP, among a few collinear orders from r²SCAN's search", "program": "our DFT code", "qualified_as": {"magnetic order": "its energy against the other sort of order wasn't established"}, "values": {"magnetic order": "antiferromagnetic"}, "volume_above_measured_percent": 11.8, "vCPU_hours": 43, "longest_run": "Our DFT code, B3LYP relaxation (12 atoms, 64 k-points, spin-polarised, 8 steps): 94 min on 16 vCPUs (Intel Xeon)"}, {"method": "HSE06+D3, among a few collinear orders from r²SCAN's search", "program": "our DFT code", "notes": ["In a magnetic alloy or element, HSE06+D3 has several states of the d orbitals, and one of lower symmetry may lie below this one. In our tests in HSE06 one did in four of eight such metals, by 0.04 to 0.21 eV per atom. Opposed spins can themselves lower the symmetry and reach such a state, so the difference between the two orders may be off by as much."], "values": {"magnetic order": "antiferromagnetic"}, "volume_above_measured_percent": 3.9, "vCPU_hours": 17, "longest_run": "Our DFT code, HSE06+D3 single point (12 atoms, 108 k-points, spin-polarised): 28 min on 16 vCPUs (Intel Xeon)"}, {"method": "HSE06, among a few collinear orders from r²SCAN's search", "program": "our DFT code", "notes": ["In a magnetic alloy or element, HSE06 has several states of the d orbitals, and one of lower symmetry may lie below this one. In our tests in HSE06 one did in four of eight such metals, by 0.04 to 0.21 eV per atom. Opposed spins can themselves lower the symmetry and reach such a state, so the difference between the two orders may be off by as much."], "values": {"magnetic order": "antiferromagnetic"}, "volume_above_measured_percent": 9.9, "vCPU_hours": 18, "longest_run": "Our DFT code, HSE06 relaxation (12 atoms, 64 k-points, spin-polarised, 2 steps): 26 min on 16 vCPUs (Intel Xeon)"}, {"method": "HSEsol, among a few collinear orders from r²SCAN's search", "program": "our DFT code", "notes": ["In a magnetic alloy or element, HSEsol has several states of the d orbitals, and one of lower symmetry may lie below this one. In our tests in HSE06 one did in four of eight such metals, by 0.04 to 0.21 eV per atom. Opposed spins can themselves lower the symmetry and reach such a state, so the difference between the two orders may be off by as much."], "values": {"magnetic order": "antiferromagnetic"}, "volume_above_measured_percent": 5.0, "vCPU_hours": 17, "longest_run": "Our DFT code, HSEsol single point (12 atoms, 64 k-points, spin-polarised): 19 min on 16 vCPUs (Intel Xeon)"}, {"method": "PBE0, among a few collinear orders from r²SCAN's search", "program": "our DFT code", "qualified_as": {"magnetic order": "its energy against the other sort of order wasn't established"}, "values": {"magnetic order": "antiferromagnetic"}, "volume_above_measured_percent": 9.9, "vCPU_hours": 26, "longest_run": "Our DFT code, PBE0 relaxation (12 atoms, 64 k-points, spin-polarised, 9 steps): 40 min on 16 vCPUs (Intel Xeon)"}, {"method": "r²SCAN0, among a few collinear orders from r²SCAN's search", "program": "our DFT code", "qualified_as": {"magnetic order": "its energy against the other sort of order wasn't established"}, "values": {"magnetic order": "antiferromagnetic"}, "volume_above_measured_percent": 12.2, "vCPU_hours": 25, "longest_run": "Our DFT code, r²SCAN0 relaxation (12 atoms, 64 k-points, spin-polarised, 9 steps): 43 min on 16 vCPUs (Intel Xeon)", "notes_on_the_results": {"notes": ["Its relaxed structure has space group R-3m, to within 0.1 Å."]}}, {"method": "r²SCANh, among a few collinear orders from r²SCAN's search", "program": "our DFT code", "qualified_as": {"magnetic order": "undecided"}, "notes": ["In a magnetic alloy or element, r²SCANh has several states of the d orbitals, and one of lower symmetry may lie below this one. In our tests in HSE06 one did in four of eight such metals, by 0.04 to 0.21 eV per atom. Opposed spins can themselves lower the symmetry and reach such a state, so the difference between the two orders may be off by as much."], "values": {"magnetic order": "ferrimagnetic"}, "volume_above_measured_percent": 2.3, "vCPU_hours": 16, "longest_run": "Our DFT code, r²SCANh relaxation (12 atoms, 64 k-points, spin-polarised, 8 steps): 17 min on 16 vCPUs (AMD EPYC)"}]}, "without_a_value": [{"methods": ["AM05 in VASP", "OFR2 in VASP"], "why": "It gave no result. The electrons did not reach self-consistency."}, {"methods": ["PBE+U in our DFT code"], "why": "Our set-up doesn't run it: PBE+U's Hubbard U and elements' energies were fitted to oxides, and don't hold in an alloy."}, {"methods": ["SCAN in VASP"], "why": "Our set-up doesn't run it."}, {"methods": ["r²SCAN-L in VASP"], "why": "It gave no result. The electrons settled in another state when the bands were calculated."}], "notes_on_the_results": {"notes_on_several_methods": [{"methods": ["B3LYP, among a few collinear orders from r²SCAN's search", "HSE06+D3, among a few collinear orders from r²SCAN's search", "HSE06, among a few collinear orders from r²SCAN's search", "HSEsol, among a few collinear orders from r²SCAN's search", "PBE0, among a few collinear orders from r²SCAN's search"], "note": "Its relaxed structure has space group R3m."}]}}